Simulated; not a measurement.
{"formula": "KCu4AsS4", "space_group": "P2_1", "property": "cell", "units": {"volume": "Å³ per atom", "a": "Å", "b": "Å", "c": "Å", "β": "degrees"}, "notes": ["The measured volume is a single paper's, mostly at room temperature, and other papers' can differ from it by 1 or 2%.", "A calculated cell leaves out zero-point and thermal expansion, unless its method names them.", "The starting structure is a measured one from the Crystallography Open Database, with 20 atoms in the primitive cell.", "The measured cell has been carried to the calculated one's setting, which needn't be its paper's.", "A method without structure_from relaxed the crystal itself. Its time sums all of its runs on this crystal, with any search of magnetic orders. A method with structure_from starts from that ground state, whose runs its time leaves out, and so does one with relaxed_again_from, which then relaxes the crystal by its own method. Runs on elements and free atoms, which many crystals share, are mostly left out too. Machines differ, so like runs' times can differ severalfold. K-points are counted before symmetry."], "caution": "Some of these results are doubtful; see the notes after them.", "measured": [{"quantity": "volume", "value": 19.64, "conditions": "at an unlisted temperature", "source": "Yao et al., Journal of Solid State Chemistry, 2012; COD 1562758"}, {"quantity": "a", "value": 6.616, "conditions": "at an unlisted temperature", "source": "Yao et al., Journal of Solid State Chemistry, 2012; COD 1562758"}, {"quantity": "b", "value": 6.387, "conditions": "at an unlisted temperature", "source": "Yao et al., Journal of Solid State Chemistry, 2012; COD 1562758"}, {"quantity": "c", "value": 9.557, "conditions": "at an unlisted temperature", "source": "Yao et al., Journal of Solid State Chemistry, 2012; COD 1562758"}, {"quantity": "β", "value": 103.38, "conditions": "at an unlisted temperature", "source": "Yao et al., Journal of Solid State Chemistry, 2012; COD 1562758"}], "calculated": {"the local density approximation": [{"method": "LDA", "program": "our DFT code", "values": {"volume": 17.87, "a": 6.299, "b": 6.24, "c": 9.281, "β": 101.53}, "minus_measured": {"volume": -1.77, "a": -0.317, "b": -0.147, "c": -0.276, "β": -1.85}, "volume_above_measured_percent": -9.0, "vCPU_hours": 0.65, "longest_run": "Our DFT code, LDA single point with band energies (20 atoms, 24 k-points, bands at 75 k-points): 75 s on 16 vCPUs (Intel Xeon)"}], "GGAs": [{"method": "AM05", "program": "VASP 6.6.1", "values": {"volume": 18.93, "a": 6.458, "b": 6.334, "c": 9.483, "β": 102.57}, "minus_measured": {"volume": -0.71, "a": -0.158, "b": -0.053, "c": -0.074, "β": -0.81}, "volume_above_measured_percent": -3.6}, {"method": "BLYP", "program": "our DFT code", "caution": "Some of these results are doubtful; see the notes after them.", "values": {"volume": 23.02, "a": 6.766, "b": 6.726, "c": 10.554, "β": 106.52}, "minus_measured": {"volume": 3.38, "a": 0.15, "b": 0.339, "c": 0.997, "β": 3.14}, "volume_above_measured_percent": 17.2, "vCPU_hours": 0.91, "longest_run": "Our DFT code, BLYP relaxation (20 atoms, 24 k-points, 11 steps): 88 s on 4 vCPUs (Intel Xeon)"}, {"method": "PBE", "program": "VASP 6.6.1", "values": {"volume": 20.03, "a": 6.58, "b": 6.458, "c": 9.682, "β": 103.2}, "minus_measured": {"volume": 0.39, "a": -0.036, "b": 0.071, "c": 0.125, "β": -0.18}, "volume_above_measured_percent": 2.0}, {"method": "PBE", "program": "our DFT code", "values": {"volume": 20.01, "a": 6.573, "b": 6.459, "c": 9.677, "β": 103.12}, "minus_measured": {"volume": 0.37, "a": -0.043, "b": 0.072, "c": 0.12, "β": -0.26}, "volume_above_measured_percent": 1.8, "vCPU_hours": 0.48, "longest_run": "Our DFT code, PBE single point (20 atoms, 90 k-points): 64 s on 4 vCPUs (Intel Xeon)"}, {"method": "PBEsol", "program": "our DFT code", "values": {"volume": 18.67, "a": 6.42, "b": 6.31, "c": 9.43, "β": 102.21}, "minus_measured": {"volume": -0.97, "a": -0.196, "b": -0.077, "c": -0.127, "β": -1.17}, "volume_above_measured_percent": -5.0, "vCPU_hours": 0.4, "longest_run": "Our DFT code, PBEsol single point (20 atoms, 96 k-points): 52 s on 4 vCPUs (Intel Xeon)"}, {"method": "PBEsol", "program": "VASP 6.6.1", "values": {"volume": 18.67, "a": 6.424, "b": 6.308, "c": 9.431, "β": 102.21}, "minus_measured": {"volume": -0.97, "a": -0.192, "b": -0.079, "c": -0.126, "β": -1.17}, "volume_above_measured_percent": -4.9}, {"method": "revPBE", "program": "our DFT code", "caution": "Some of these results are doubtful; see the notes after them.", "values": {"volume": 21.79, "a": 6.683, "b": 6.567, "c": 10.325, "β": 105.91}, "minus_measured": {"volume": 2.15, "a": 0.067, "b": 0.18, "c": 0.768, "β": 2.53}, "volume_above_measured_percent": 10.9, "vCPU_hours": 0.52, "longest_run": "Our DFT code, revPBE relaxation (20 atoms, 24 k-points, 10 steps): 80 s on 4 vCPUs (Intel Xeon)"}, {"method": "RPBE", "program": "our DFT code", "caution": "Some of these results are doubtful; see the notes after them.", "values": {"volume": 22.28, "a": 6.732, "b": 6.598, "c": 10.478, "β": 106.76}, "minus_measured": {"volume": 2.64, "a": 0.116, "b": 0.211, "c": 0.921, "β": 3.38}, "volume_above_measured_percent": 13.4, "vCPU_hours": 0.66, "longest_run": "Our DFT code, RPBE relaxation (20 atoms, 24 k-points, 10 steps): 78 s on 4 vCPUs (Intel Xeon)"}], "GGAs with dispersion forces": [{"method": "BEEF-vdW", "program": "VASP 6.6.1", "values": {"volume": 20.73, "a": 6.664, "b": 6.525, "c": 9.822, "β": 103.89}, "minus_measured": {"volume": 1.09, "a": 0.048, "b": 0.138, "c": 0.265, "β": 0.51}, "volume_above_measured_percent": 5.5}, {"method": "optB86b-vdW", "program": "VASP 6.6.1", "values": {"volume": 19.23, "a": 6.491, "b": 6.354, "c": 9.548, "β": 102.44}, "minus_measured": {"volume": -0.41, "a": -0.125, "b": -0.033, "c": -0.009, "β": -0.94}, "volume_above_measured_percent": -2.1}, {"method": "optB88-vdW", "program": "VASP 6.6.1", "values": {"volume": 19.73, "a": 6.53, "b": 6.434, "c": 9.618, "β": 102.48}, "minus_measured": {"volume": 0.09, "a": -0.086, "b": 0.047, "c": 0.061, "β": -0.9}, "volume_above_measured_percent": 0.4}, {"method": "PBE+D3", "program": "our DFT code", "values": {"volume": 18.68, "a": 6.433, "b": 6.293, "c": 9.436, "β": 102.03}, "minus_measured": {"volume": -0.96, "a": -0.183, "b": -0.094, "c": -0.121, "β": -1.35}, "volume_above_measured_percent": -4.9, "vCPU_hours": 0.47, "longest_run": "Our DFT code, PBE+D3 single point (20 atoms, 108 k-points): 65 s on 4 vCPUs (Intel Xeon)"}, {"method": "rev-vdW-DF2", "program": "VASP 6.6.1", "values": {"volume": 19.36, "a": 6.499, "b": 6.382, "c": 9.562, "β": 102.48}, "minus_measured": {"volume": -0.28, "a": -0.117, "b": -0.005, "c": 0.005, "β": -0.9}, "volume_above_measured_percent": -1.4}, {"method": "revPBE+D3", "program": "our DFT code", "values": {"volume": 18.19, "a": 6.398, "b": 6.203, "c": 9.366, "β": 101.81}, "minus_measured": {"volume": -1.45, "a": -0.218, "b": -0.184, "c": -0.191, "β": -1.57}, "volume_above_measured_percent": -7.4, "vCPU_hours": 0.46, "longest_run": "Our DFT code, revPBE+D3 single point (20 atoms, 120 k-points): 68 s on 4 vCPUs (Intel Xeon)"}, {"method": "rVV10", "program": "VASP 6.6.1", "values": {"volume": 20.02, "a": 6.551, "b": 6.476, "c": 9.662, "β": 102.3}, "minus_measured": {"volume": 0.38, "a": -0.065, "b": 0.089, "c": 0.105, "β": -1.08}, "volume_above_measured_percent": 1.9}, {"method": "vdW-DF-cx", "program": "VASP 6.6.1", "values": {"volume": 18.9, "a": 6.458, "b": 6.305, "c": 9.5, "β": 102.28}, "minus_measured": {"volume": -0.74, "a": -0.158, "b": -0.082, "c": -0.057, "β": -1.1}, "volume_above_measured_percent": -3.8}, {"method": "vdW-DF2", "program": "VASP 6.6.1", "caution": "Some of these results are doubtful; see the notes after them.", "values": {"volume": 22.71, "a": 6.725, "b": 6.764, "c": 10.267, "β": 103.48}, "minus_measured": {"volume": 3.07, "a": 0.109, "b": 0.377, "c": 0.71, "β": 0.1}, "volume_above_measured_percent": 15.6}, {"method": "vdW-DF3-opt2", "program": "VASP 6.6.1", "values": {"volume": 19.21, "a": 6.479, "b": 6.367, "c": 9.533, "β": 102.37}, "minus_measured": {"volume": -0.43, "a": -0.137, "b": -0.02, "c": -0.024, "β": -1.01}, "volume_above_measured_percent": -2.2}], "meta-GGAs": [{"method": "LAK", "program": "VASP 6.6.1", "values": {"volume": 20.57, "a": 6.603, "b": 6.566, "c": 9.766, "β": 103.64}, "minus_measured": {"volume": 0.93, "a": -0.013, "b": 0.179, "c": 0.209, "β": 0.26}, "volume_above_measured_percent": 4.7}, {"method": "MS2", "program": "VASP 6.6.1", "values": {"volume": 19.11, "a": 6.482, "b": 6.327, "c": 9.57, "β": 103.14}, "minus_measured": {"volume": -0.53, "a": -0.134, "b": -0.06, "c": 0.013, "β": -0.24}, "volume_above_measured_percent": -2.7}, {"method": "revTPSS", "program": "VASP 6.6.1", "values": {"volume": 18.98, "a": 6.491, "b": 6.266, "c": 9.58, "β": 103}, "minus_measured": {"volume": -0.66, "a": -0.125, "b": -0.121, "c": 0.023, "β": -0.38}, "volume_above_measured_percent": -3.4}, {"method": "r²SCAN", "program": "our DFT code", "values": {"volume": 19.36, "a": 6.498, "b": 6.388, "c": 9.571, "β": 102.97}, "minus_measured": {"volume": -0.28, "a": -0.118, "b": 0.001, "c": 0.014, "β": -0.41}, "volume_above_measured_percent": -1.5, "vCPU_hours": 0.66, "longest_run": "Our DFT code, r²SCAN single point (20 atoms, 24 k-points, spin-polarised): 46 s on 4 vCPUs (Intel Xeon)"}, {"method": "r²SCAN", "program": "VASP 6.6.1", "values": {"volume": 19.32, "a": 6.496, "b": 6.381, "c": 9.568, "β": 102.98}, "minus_measured": {"volume": -0.32, "a": -0.12, "b": -0.006, "c": 0.011, "β": -0.4}, "volume_above_measured_percent": -1.6}, {"method": "r²SCAN", "program": "ABINIT 10.8.3", "values": {"volume": 19.41, "a": 6.508, "b": 6.386, "c": 9.587, "β": 102.98}, "minus_measured": {"volume": -0.23, "a": -0.108, "b": -0.001, "c": 0.03, "β": -0.4}, "volume_above_measured_percent": -1.2}, {"method": "r²SCAN+D3", "program": "our DFT code", "values": {"volume": 18.78, "a": 6.432, "b": 6.318, "c": 9.466, "β": 102.45}, "minus_measured": {"volume": -0.86, "a": -0.184, "b": -0.069, "c": -0.091, "β": -0.93}, "volume_above_measured_percent": -4.4, "vCPU_hours": 0.58, "longest_run": "Our DFT code, r²SCAN+D3 single point (20 atoms, 24 k-points, spin-polarised): 56 s on 4 vCPUs (Intel Xeon)"}, {"method": "r²SCAN+D4", "program": "our DFT code", "values": {"volume": 18.98, "a": 6.452, "b": 6.342, "c": 9.507, "β": 102.63}, "minus_measured": {"volume": -0.66, "a": -0.164, "b": -0.045, "c": -0.05, "β": -0.75}, "volume_above_measured_percent": -3.4, "vCPU_hours": 0.56, "longest_run": "Our DFT code, r²SCAN+D4 single point (20 atoms, 24 k-points, spin-polarised): 54 s on 4 vCPUs (Intel Xeon)"}, {"method": "r²SCAN+rVV10", "program": "our DFT code", "values": {"volume": 18.92, "a": 6.449, "b": 6.333, "c": 9.495, "β": 102.55}, "minus_measured": {"volume": -0.72, "a": -0.167, "b": -0.054, "c": -0.062, "β": -0.83}, "volume_above_measured_percent": -3.7, "vCPU_hours": 0.69, "longest_run": "Our DFT code, r²SCAN+rVV10 single point with band energies (20 atoms, 24 k-points, bands at 76 k-points): 31 s on 16 vCPUs (AMD EPYC)"}, {"method": "r²SCAN-L", "program": "VASP 6.6.1", "values": {"volume": 19.56, "a": 6.52, "b": 6.413, "c": 9.601, "β": 103.02}, "minus_measured": {"volume": -0.08, "a": -0.096, "b": 0.026, "c": 0.044, "β": -0.36}, "volume_above_measured_percent": -0.4}, {"method": "SCAN", "program": "VASP 6.6.1", "values": {"volume": 19.16, "a": 6.461, "b": 6.362, "c": 9.562, "β": 102.89}, "minus_measured": {"volume": -0.48, "a": -0.155, "b": -0.025, "c": 0.005, "β": -0.49}, "volume_above_measured_percent": -2.5}], "hybrid functionals": [{"method": "B3LYP", "program": "our DFT code", "caution": "Some of these results are doubtful; see the notes after them.", "values": {"volume": 22.34, "a": 6.753, "b": 6.69, "c": 10.296, "β": 106.16}, "minus_measured": {"volume": 2.7, "a": 0.137, "b": 0.303, "c": 0.739, "β": 2.78}, "volume_above_measured_percent": 13.7, "vCPU_hours": 2.3, "longest_run": "Our DFT code, B3LYP relaxation (20 atoms, 12 k-points, 10 steps): 2.7 min on 16 vCPUs (Intel Xeon)"}, {"method": "HSE06", "program": "our DFT code", "values": {"volume": 20.04, "a": 6.623, "b": 6.472, "c": 9.631, "β": 103.86}, "minus_measured": {"volume": 0.4, "a": 0.007, "b": 0.085, "c": 0.074, "β": 0.48}, "volume_above_measured_percent": 2.0, "vCPU_hours": 1.6, "longest_run": "Our DFT code, HSE06 single point with band energies (20 atoms, 24 k-points, bands at 4 k-points): 92 s on 16 vCPUs (Intel Xeon)"}, {"method": "HSE06+D3", "program": "our DFT code", "values": {"volume": 18.51, "a": 6.455, "b": 6.279, "c": 9.365, "β": 102.73}, "minus_measured": {"volume": -1.13, "a": -0.161, "b": -0.108, "c": -0.192, "β": -0.65}, "volume_above_measured_percent": -5.8, "vCPU_hours": 1.6, "longest_run": "Our DFT code, HSE06+D3 relaxation (20 atoms, 18 k-points, 6 steps): 98 s on 16 vCPUs (AMD EPYC)"}, {"method": "HSEsol", "program": "our DFT code", "values": {"volume": 19.09, "a": 6.505, "b": 6.365, "c": 9.474, "β": 103.26}, "minus_measured": {"volume": -0.55, "a": -0.111, "b": -0.022, "c": -0.083, "β": -0.12}, "volume_above_measured_percent": -2.8, "vCPU_hours": 3.5, "longest_run": "Our DFT code, HSEsol relaxation (20 atoms, 12 k-points, 8 steps): 7.3 min on 16 vCPUs (AMD EPYC)"}, {"method": "PBE0", "program": "our DFT code", "values": {"volume": 19.99, "a": 6.618, "b": 6.465, "c": 9.626, "β": 103.9}, "minus_measured": {"volume": 0.35, "a": 0.002, "b": 0.078, "c": 0.069, "β": 0.52}, "volume_above_measured_percent": 1.8, "vCPU_hours": 1.8, "longest_run": "Our DFT code, PBE0 relaxation (20 atoms, 12 k-points, 8 steps): 1.9 min on 16 vCPUs (AMD EPYC)"}, {"method": "r²SCAN0", "program": "our DFT code", "values": {"volume": 19.66, "a": 6.572, "b": 6.43, "c": 9.573, "β": 103.67}, "minus_measured": {"volume": 0.02, "a": -0.044, "b": 0.043, "c": 0.016, "β": 0.29}, "volume_above_measured_percent": 0.1, "vCPU_hours": 1.5, "longest_run": "Our DFT code, r²SCAN0 relaxation (20 atoms, 12 k-points, 8 steps): 2.1 min on 16 vCPUs (Intel Xeon)"}, {"method": "r²SCANh", "program": "our DFT code", "values": {"volume": 19.47, "a": 6.53, "b": 6.4, "c": 9.579, "β": 103.38}, "minus_measured": {"volume": -0.17, "a": -0.086, "b": 0.013, "c": 0.022, "β": 0.0}, "volume_above_measured_percent": -0.9, "vCPU_hours": 1.3, "longest_run": "Our DFT code, r²SCANh single point with band energies (20 atoms, 24 k-points, bands at 3 k-points): 69 s on 16 vCPUs (AMD EPYC)"}]}, "without_a_value": [{"methods": ["OFR2 in VASP"], "why": "Our set-up doesn't run it."}], "notes_on_the_results": {"notes_on_several_methods": [{"methods": ["BLYP", "revPBE", "RPBE", "vdW-DF2", "B3LYP"], "note": "Its relaxation moved far from the starting structure, so its bonding may differ from the real crystal's."}]}}